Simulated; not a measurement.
{"formula": "GeO2", "space_group": "P4_2/mnm", "property": "formation and cohesive energy", "units": {"formation energy": "eV per atom", "cohesive energy": "eV per atom"}, "notes": ["A measured enthalpy of formation is usually for about 298 K, and from the elements in their standard states. It includes zero-point motion and the heat that the compound and its elements take up from 0 K, which a calculated formation energy leaves out.", "The measured volume is a single paper's, mostly at room temperature, and other papers' can differ from it by 1 or 2%.", "The starting structure is a measured one from the Crystallography Open Database, with 6 atoms in the primitive cell.", "A method without structure_from relaxed the crystal itself. Its time sums all of its runs on this crystal, with any search of magnetic orders. A method with structure_from starts from that ground state, whose runs its time leaves out, and so does one with relaxed_again_from, which then relaxes the crystal by its own method. Runs on elements and free atoms, which many crystals share, are mostly left out too. Machines differ, so like runs' times can differ severalfold. K-points are counted before symmetry."], "measured": [{"quantity": "enthalpy of formation", "value": -2.004, "conditions": "at 298 K, by fluorine reaction calorimetry, taken here to be of the form with space group P4_2/mnm", "source": "Gross et al., Transactions of the Faraday Society, 1966"}, {"quantity": "cohesive energy", "value": 5.01, "conditions": "as an enthalpy, which we made from the first enthalpy of formation above and the elements' measured enthalpies of atomisation at 298 K", "source": "for the elements, Cox et al., CODATA Key Values for Thermodynamics, 1989", "remark": "Vibrations, and the free atoms' spin–orbit coupling, usually put such a value below the cohesive energy that is calculated without them, most of all with light or with heavy elements."}], "calculated": {"the local density approximation": [{"method": "LDA", "program": "our DFT code", "notes": ["Its PAW files were made for PBE, and in tests two programs' LDA formation energies typically differed by 0.01 eV per atom, and by 0.02 in oxides."], "values": {"formation energy": -2.023}, "minus_measured": {"formation energy": -0.019}, "volume_above_measured_percent": -0.8, "vCPU_hours": 0.017, "longest_run": "Our DFT code, LDA relaxation (6 atoms, 160 k-points, 6 steps): 6 s on 4 vCPUs (Intel Xeon)"}], "GGAs": [{"method": "BLYP", "program": "our DFT code", "values": {"formation energy": -1.498}, "minus_measured": {"formation energy": 0.506}, "volume_above_measured_percent": 8.8, "vCPU_hours": 0.032, "longest_run": "Our DFT code, BLYP relaxation (6 atoms, 160 k-points, 10 steps): 11 s on 4 vCPUs (Intel Xeon)"}, {"method": "PBE", "program": "our DFT code", "values": {"formation energy": -1.582}, "minus_measured": {"formation energy": 0.422}, "volume_above_measured_percent": 5.7, "vCPU_hours": 0.017, "longest_run": "Our DFT code, PBE relaxation (6 atoms, 160 k-points, 7 steps): 7 s on 4 vCPUs (Intel Xeon)"}, {"method": "PBEsol", "program": "our DFT code", "values": {"formation energy": -1.745}, "minus_measured": {"formation energy": 0.259}, "volume_above_measured_percent": 2.2, "vCPU_hours": 0.02, "longest_run": "Our DFT code, PBEsol relaxation (6 atoms, 160 k-points, 6 steps): 7 s on 4 vCPUs (Intel Xeon)"}, {"method": "revPBE", "program": "our DFT code", "values": {"formation energy": -1.403}, "minus_measured": {"formation energy": 0.601}, "volume_above_measured_percent": 7.6, "vCPU_hours": 0.023, "longest_run": "Our DFT code, revPBE relaxation (6 atoms, 160 k-points, 7 steps): 8 s on 4 vCPUs (Intel Xeon)"}, {"method": "RPBE", "program": "our DFT code", "values": {"formation energy": -1.384}, "minus_measured": {"formation energy": 0.62}, "volume_above_measured_percent": 8.4, "vCPU_hours": 0.023, "longest_run": "Our DFT code, RPBE relaxation (6 atoms, 160 k-points, 7 steps): 8 s on 4 vCPUs (Intel Xeon)"}], "GGAs with dispersion forces": [{"method": "BEEF-vdW", "program": "VASP 6.6.1", "values": {"formation energy": -1.555}, "minus_measured": {"formation energy": 0.449}, "volume_above_measured_percent": 6.1}, {"method": "optB86b-vdW", "program": "VASP 6.6.1", "values": {"formation energy": -1.795}, "minus_measured": {"formation energy": 0.209}, "volume_above_measured_percent": 3.3}, {"method": "optB88-vdW", "program": "VASP 6.6.1", "values": {"formation energy": -1.8}, "minus_measured": {"formation energy": 0.204}, "volume_above_measured_percent": 4.5}, {"method": "PBE+D3", "program": "our DFT code", "values": {"formation energy": -1.687}, "minus_measured": {"formation energy": 0.317}, "volume_above_measured_percent": 3.9, "vCPU_hours": 0.022, "longest_run": "Our DFT code, PBE+D3 relaxation (6 atoms, 160 k-points, 6 steps): 7 s on 4 vCPUs (Intel Xeon)"}, {"method": "rev-vdW-DF2", "program": "VASP 6.6.1", "values": {"formation energy": -1.761}, "minus_measured": {"formation energy": 0.243}, "volume_above_measured_percent": 3.6}, {"method": "revPBE+D3", "program": "our DFT code", "values": {"formation energy": -1.614}, "minus_measured": {"formation energy": 0.39}, "volume_above_measured_percent": 3.8, "vCPU_hours": 0.02, "longest_run": "Our DFT code, revPBE+D3 relaxation (6 atoms, 160 k-points, 5 steps): 6 s on 4 vCPUs (Intel Xeon)"}, {"method": "rVV10", "program": "VASP 6.6.1", "values": {"formation energy": -1.708}, "minus_measured": {"formation energy": 0.296}, "volume_above_measured_percent": 7.5}, {"method": "vdW-DF-cx", "program": "VASP 6.6.1", "values": {"formation energy": -1.778}, "minus_measured": {"formation energy": 0.226}, "volume_above_measured_percent": 2.3}, {"method": "vdW-DF2", "program": "VASP 6.6.1", "values": {"formation energy": -1.611}, "minus_measured": {"formation energy": 0.393}, "volume_above_measured_percent": 11.8}, {"method": "vdW-DF3-opt2", "program": "VASP 6.6.1", "values": {"formation energy": -1.802}, "minus_measured": {"formation energy": 0.202}, "volume_above_measured_percent": 3.2}], "meta-GGAs": [{"method": "LAK", "program": "VASP 6.6.1", "values": {"formation energy": -1.82}, "minus_measured": {"formation energy": 0.184}, "volume_above_measured_percent": 2.9}, {"method": "MS2", "program": "VASP 6.6.1", "values": {"formation energy": -1.76}, "minus_measured": {"formation energy": 0.244}, "volume_above_measured_percent": 0.3}, {"method": "revTPSS", "program": "VASP 6.6.1", "notes": ["In our tests this functional took one or more elements, which it isn't run on, to energies that seem too low by over 0.1 eV per atom. A compound could do the same."], "values": {"formation energy": -1.706}, "minus_measured": {"formation energy": 0.298}, "volume_above_measured_percent": 3.1}, {"method": "r²SCAN", "program": "our DFT code", "values": {"formation energy": -1.818, "cohesive energy": 5.0}, "minus_measured": {"formation energy": 0.186, "cohesive energy": -0.01}, "volume_above_measured_percent": 0.9, "vCPU_hours": 0.028, "longest_run": "Our DFT code, r²SCAN single point (6 atoms, 160 k-points, spin-polarised): 9 s on 4 vCPUs (Intel Xeon)"}, {"method": "r²SCAN", "program": "VASP 6.6.1", "values": {"formation energy": -1.807, "cohesive energy": 4.97}, "minus_measured": {"formation energy": 0.197, "cohesive energy": -0.04}, "volume_above_measured_percent": 1.4}, {"method": "r²SCAN+D3", "program": "our DFT code", "values": {"formation energy": -1.871}, "minus_measured": {"formation energy": 0.133}, "volume_above_measured_percent": 0.2, "vCPU_hours": 0.028, "longest_run": "Our DFT code, r²SCAN+D3 relaxation (6 atoms, 160 k-points, 6 steps): 10 s on 4 vCPUs (Intel Xeon)"}, {"method": "r²SCAN+D4", "program": "our DFT code", "values": {"formation energy": -1.882}, "minus_measured": {"formation energy": 0.122}, "volume_above_measured_percent": 0.2, "vCPU_hours": 0.028, "longest_run": "Our DFT code, r²SCAN+D4 relaxation (6 atoms, 160 k-points, 6 steps): 10 s on 4 vCPUs (Intel Xeon)"}, {"method": "r²SCAN+rVV10", "program": "our DFT code", "values": {"formation energy": -1.903, "cohesive energy": 5.16}, "minus_measured": {"formation energy": 0.101, "cohesive energy": 0.15}, "volume_above_measured_percent": 0.2, "vCPU_hours": 0.042, "longest_run": "Our DFT code, r²SCAN+rVV10 relaxation (6 atoms, 160 k-points, 7 steps): 15 s on 4 vCPUs (Intel Xeon)"}, {"method": "SCAN", "program": "VASP 6.6.1", "values": {"formation energy": -1.802}, "minus_measured": {"formation energy": 0.202}, "volume_above_measured_percent": 1.3}], "hybrid functionals": [{"method": "B3LYP", "program": "our DFT code", "values": {"formation energy": -1.644}, "minus_measured": {"formation energy": 0.36}, "volume_above_measured_percent": 3.3, "vCPU_hours": 0.24, "longest_run": "Our DFT code, B3LYP relaxation (6 atoms, 108 k-points, 6 steps): 33 s on 16 vCPUs (AMD EPYC)"}, {"method": "HSE06", "program": "our DFT code", "values": {"formation energy": -1.695}, "minus_measured": {"formation energy": 0.309}, "volume_above_measured_percent": 0.5, "vCPU_hours": 0.41, "longest_run": "Our DFT code, HSE06 relaxation (6 atoms, 108 k-points, 5 steps): 76 s on 16 vCPUs (Intel Xeon)"}, {"method": "HSE06+D3", "program": "our DFT code", "values": {"formation energy": -1.797}, "minus_measured": {"formation energy": 0.207}, "volume_above_measured_percent": -1.1, "vCPU_hours": 0.34, "longest_run": "Our DFT code, HSE06+D3 relaxation (6 atoms, 108 k-points, 4 steps): 47 s on 16 vCPUs (AMD EPYC)"}, {"method": "HSEsol", "program": "our DFT code", "values": {"formation energy": -1.821}, "minus_measured": {"formation energy": 0.183}, "volume_above_measured_percent": -1.6, "vCPU_hours": 0.18, "longest_run": "Our DFT code, HSEsol relaxation (6 atoms, 108 k-points, 5 steps): 25 s on 16 vCPUs (AMD EPYC)"}, {"method": "PBE0", "program": "our DFT code", "values": {"formation energy": -1.7}, "minus_measured": {"formation energy": 0.304}, "volume_above_measured_percent": 0.5, "vCPU_hours": 0.18, "longest_run": "Our DFT code, PBE0 relaxation (6 atoms, 108 k-points, 5 steps): 30 s on 16 vCPUs (AMD EPYC)"}, {"method": "r²SCAN0", "program": "our DFT code", "values": {"formation energy": -1.857}, "minus_measured": {"formation energy": 0.147}, "volume_above_measured_percent": -1.9, "vCPU_hours": 0.28, "longest_run": "Our DFT code, r²SCAN0 relaxation (6 atoms, 108 k-points, 5 steps): 50 s on 16 vCPUs (AMD EPYC)"}, {"method": "r²SCANh", "program": "our DFT code", "values": {"formation energy": -1.833}, "minus_measured": {"formation energy": 0.171}, "volume_above_measured_percent": -0.3, "vCPU_hours": 0.3, "longest_run": "Our DFT code, r²SCANh relaxation (6 atoms, 108 k-points, 4 steps): 39 s on 16 vCPUs (Intel Xeon)"}]}, "without_a_value": [{"methods": ["AM05 in VASP"], "why": "It ran, and gave no value of this that we count. Its report says: Elemental O couldn't be calculated in AM05, so there is no formation energy."}, {"methods": ["OFR2 in VASP"], "why": "Our set-up doesn't run it."}]}